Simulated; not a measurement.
{"formula": "Zr3Au", "space_group": "Pm-3n", "property": "cell", "units": {"volume": "Å³ per atom", "a": "Å"}, "notes": ["The measured volume is a single paper's, mostly at room temperature, and other papers' can differ from it by 1 or 2%.", "A calculated cell leaves out zero-point and thermal expansion, unless its method names them.", "The starting structure is a measured one from the Crystallography Open Database, with 8 atoms in the primitive cell.", "A method without structure_from relaxed the crystal itself. Its time sums all of its runs on this crystal, with any search of magnetic orders. A method with structure_from starts from that ground state, whose runs its time leaves out, and so does one with relaxed_again_from, which then relaxes the crystal by its own method. Runs on elements and free atoms, which many crystals share, are mostly left out too. Machines differ, so like runs' times can differ severalfold. K-points are counted before symmetry."], "measured": [{"quantity": "volume", "value": 20.64, "conditions": "at an unlisted temperature", "source": "Zeitschrift für Metallkunde 53, 433, 1962; COD 1510331"}, {"quantity": "a", "value": 5.486, "conditions": "at an unlisted temperature", "source": "Zeitschrift für Metallkunde 53, 433, 1962; COD 1510331"}], "calculated": {"learned potentials": [{"method": "MACE-MPA-0 (a learned potential that was trained on PBE), at its own relaxed structure and not DFT's", "program": "UPET 0.3.1; MACE 0.3.16; ASE 3.30", "calculation": "a look by learned potentials", "values": {"volume": 20.61}, "minus_measured": {"volume": -0.03}, "vCPU_hours": 0.17, "longest_run": "The learned potentials MACE-MPA-0, PET-MAD, PET-OMat and PET-OMATPES, relaxation in each (1 atom): 28 s on 4 vCPUs (AMD EPYC)", "time_is_shared_with": ["PET-MAD", "PET-OMATPES", "PET-OMat"]}, {"method": "PET-MAD (a learned potential that was trained on r²SCAN), at its own relaxed structure and not DFT's", "program": "UPET 0.3.1; MACE 0.3.16; ASE 3.30", "calculation": "a look by learned potentials", "values": {"volume": 20.97}, "minus_measured": {"volume": 0.33}, "vCPU_hours": 0.17, "longest_run": "The learned potentials MACE-MPA-0, PET-MAD, PET-OMat and PET-OMATPES, relaxation in each (1 atom): 28 s on 4 vCPUs (AMD EPYC)", "time_is_shared_with": ["PET-OMATPES", "PET-OMat", "MACE-MPA-0"]}, {"method": "PET-OMat (a learned potential that was trained on PBE), at its own relaxed structure and not DFT's", "program": "UPET 0.3.1; MACE 0.3.16; ASE 3.30", "calculation": "a look by learned potentials", "values": {"volume": 21.16}, "minus_measured": {"volume": 0.52}, "vCPU_hours": 0.17, "longest_run": "The learned potentials MACE-MPA-0, PET-MAD, PET-OMat and PET-OMATPES, relaxation in each (1 atom): 28 s on 4 vCPUs (AMD EPYC)", "time_is_shared_with": ["PET-MAD", "PET-OMATPES", "MACE-MPA-0"]}, {"method": "PET-OMATPES (a learned potential that was trained on r²SCAN), at its own relaxed structure and not DFT's", "program": "UPET 0.3.1; MACE 0.3.16; ASE 3.30", "calculation": "a look by learned potentials", "values": {"volume": 20.9}, "minus_measured": {"volume": 0.26}, "vCPU_hours": 0.17, "longest_run": "The learned potentials MACE-MPA-0, PET-MAD, PET-OMat and PET-OMATPES, relaxation in each (1 atom): 28 s on 4 vCPUs (AMD EPYC)", "time_is_shared_with": ["PET-MAD", "PET-OMat", "MACE-MPA-0"]}], "the local density approximation": [{"method": "LDA", "program": "our DFT code", "values": {"volume": 19.7, "a": 5.401}, "minus_measured": {"volume": -0.94, "a": -0.085}, "volume_above_measured_percent": -4.6, "vCPU_hours": 0.49, "longest_run": "Our DFT code, LDA single point (16 atoms, 128 k-points, spin-polarised, light settings): 73 s on 4 vCPUs (Intel Xeon)"}], "GGAs": [{"method": "AM05", "program": "VASP 6.6.1", "values": {"volume": 20.19, "a": 5.446}, "minus_measured": {"volume": -0.45, "a": -0.04}, "volume_above_measured_percent": -2.2}, {"method": "BLYP", "program": "our DFT code", "values": {"volume": 21.96, "a": 5.601}, "minus_measured": {"volume": 1.32, "a": 0.115}, "volume_above_measured_percent": 6.4, "vCPU_hours": 0.39, "longest_run": "Our DFT code, BLYP single point (16 atoms, 128 k-points, spin-polarised, light settings): 63 s on 4 vCPUs (Intel Xeon)"}, {"method": "PBE", "program": "VASP 6.6.1", "values": {"volume": 21.04, "a": 5.522}, "minus_measured": {"volume": 0.4, "a": 0.036}, "volume_above_measured_percent": 2.0}, {"method": "PBE", "program": "our DFT code", "values": {"volume": 21.05, "a": 5.522}, "minus_measured": {"volume": 0.41, "a": 0.036}, "volume_above_measured_percent": 2.0, "vCPU_hours": 0.34, "longest_run": "Our DFT code, PBE single point (16 atoms, 128 k-points, spin-polarised, light settings): 37 s on 4 vCPUs (AMD EPYC)"}, {"method": "PBEsol", "program": "our DFT code", "values": {"volume": 20.21, "a": 5.448}, "minus_measured": {"volume": -0.43, "a": -0.038}, "volume_above_measured_percent": -2.1, "vCPU_hours": 0.35, "longest_run": "Our DFT code, PBEsol single point (16 atoms, 128 k-points, spin-polarised, light settings): 76 s on 4 vCPUs (Intel Xeon)"}, {"method": "PBEsol", "program": "VASP 6.6.1", "values": {"volume": 20.21, "a": 5.448}, "minus_measured": {"volume": -0.43, "a": -0.038}, "volume_above_measured_percent": -2.1}, {"method": "revPBE", "program": "our DFT code", "values": {"volume": 21.39, "a": 5.552}, "minus_measured": {"volume": 0.75, "a": 0.066}, "volume_above_measured_percent": 3.6, "vCPU_hours": 0.34, "longest_run": "Our DFT code, revPBE single point (16 atoms, 128 k-points, spin-polarised, light settings): 50 s on 4 vCPUs (Intel Xeon)"}, {"method": "RPBE", "program": "our DFT code", "values": {"volume": 21.53, "a": 5.564}, "minus_measured": {"volume": 0.89, "a": 0.078}, "volume_above_measured_percent": 4.3, "vCPU_hours": 0.46, "longest_run": "Our DFT code, RPBE single point (16 atoms, 128 k-points, spin-polarised, light settings): 81 s on 4 vCPUs (Intel Xeon)"}], "GGAs with dispersion forces": [{"method": "BEEF-vdW", "program": "VASP 6.6.1", "values": {"volume": 21.25, "a": 5.54}, "minus_measured": {"volume": 0.61, "a": 0.054}, "volume_above_measured_percent": 3.0}, {"method": "optB86b-vdW", "program": "VASP 6.6.1", "values": {"volume": 20.55, "a": 5.478}, "minus_measured": {"volume": -0.09, "a": -0.008}, "volume_above_measured_percent": -0.4}, {"method": "optB88-vdW", "program": "VASP 6.6.1", "values": {"volume": 20.87, "a": 5.506}, "minus_measured": {"volume": 0.23, "a": 0.02}, "volume_above_measured_percent": 1.1}, {"method": "PBE+D3", "program": "our DFT code", "values": {"volume": 20.25, "a": 5.451}, "minus_measured": {"volume": -0.39, "a": -0.035}, "volume_above_measured_percent": -1.9, "vCPU_hours": 0.31, "longest_run": "Our DFT code, PBE+D3 single point (16 atoms, 128 k-points, spin-polarised, light settings): 26 s on 4 vCPUs (AMD EPYC)"}, {"method": "rev-vdW-DF2", "program": "VASP 6.6.1", "values": {"volume": 20.6, "a": 5.482}, "minus_measured": {"volume": -0.04, "a": -0.004}, "volume_above_measured_percent": -0.2}, {"method": "revPBE+D3", "program": "our DFT code", "values": {"volume": 19.92, "a": 5.422}, "minus_measured": {"volume": -0.72, "a": -0.064}, "volume_above_measured_percent": -3.5, "vCPU_hours": 0.37, "longest_run": "Our DFT code, revPBE+D3 single point (16 atoms, 128 k-points, spin-polarised, light settings): 54 s on 4 vCPUs (Intel Xeon)"}, {"method": "rVV10", "program": "VASP 6.6.1", "values": {"volume": 21.49, "a": 5.561}, "minus_measured": {"volume": 0.85, "a": 0.075}, "volume_above_measured_percent": 4.1}, {"method": "vdW-DF-cx", "program": "VASP 6.6.1", "values": {"volume": 20.3, "a": 5.455}, "minus_measured": {"volume": -0.34, "a": -0.031}, "volume_above_measured_percent": -1.7}, {"method": "vdW-DF2", "program": "VASP 6.6.1", "values": {"volume": 22.54, "a": 5.65}, "minus_measured": {"volume": 1.9, "a": 0.164}, "volume_above_measured_percent": 9.2}, {"method": "vdW-DF3-opt2", "program": "VASP 6.6.1", "values": {"volume": 20.54, "a": 5.477}, "minus_measured": {"volume": -0.1, "a": -0.009}, "volume_above_measured_percent": -0.5}], "meta-GGAs": [{"method": "LAK", "program": "VASP 6.6.1", "values": {"volume": 21.87, "a": 5.593}, "minus_measured": {"volume": 1.23, "a": 0.107}, "volume_above_measured_percent": 6.0}, {"method": "MS2", "program": "VASP 6.6.1", "values": {"volume": 20.56, "a": 5.479}, "minus_measured": {"volume": -0.08, "a": -0.007}, "volume_above_measured_percent": -0.4}, {"method": "revTPSS", "program": "VASP 6.6.1", "values": {"volume": 20.45, "a": 5.469}, "minus_measured": {"volume": -0.19, "a": -0.017}, "volume_above_measured_percent": -0.9}, {"method": "r²SCAN", "program": "our DFT code", "values": {"volume": 20.89, "a": 5.508}, "minus_measured": {"volume": 0.25, "a": 0.022}, "volume_above_measured_percent": 1.2, "vCPU_hours": 0.66, "longest_run": "Our DFT code, r²SCAN single point (16 atoms, 128 k-points, spin-polarised, light settings): 95 s on 4 vCPUs (Intel Xeon Platinum 8488C)"}, {"method": "r²SCAN", "program": "VASP 6.6.1", "values": {"volume": 20.88, "a": 5.507}, "minus_measured": {"volume": 0.24, "a": 0.021}, "volume_above_measured_percent": 1.1}, {"method": "r²SCAN", "program": "ABINIT 10.8.3", "values": {"volume": 20.87, "a": 5.506}, "minus_measured": {"volume": 0.23, "a": 0.02}, "volume_above_measured_percent": 1.1}, {"method": "r²SCAN+D3", "program": "our DFT code", "values": {"volume": 20.54, "a": 5.477}, "minus_measured": {"volume": -0.1, "a": -0.009}, "volume_above_measured_percent": -0.5, "vCPU_hours": 0.54, "longest_run": "Our DFT code, r²SCAN+D3 single point (16 atoms, 128 k-points, spin-polarised, light settings): 75 s on 4 vCPUs (Intel Xeon)"}, {"method": "r²SCAN+D4", "program": "our DFT code", "values": {"volume": 20.78, "a": 5.498}, "minus_measured": {"volume": 0.14, "a": 0.012}, "volume_above_measured_percent": 0.7, "vCPU_hours": 0.53, "longest_run": "Our DFT code, r²SCAN+D4 single point (16 atoms, 128 k-points, spin-polarised, light settings): 44 s on 4 vCPUs (AMD EPYC)"}, {"method": "r²SCAN+rVV10", "program": "our DFT code", "values": {"volume": 20.66, "a": 5.488}, "minus_measured": {"volume": 0.02, "a": 0.002}, "volume_above_measured_percent": 0.1, "vCPU_hours": 0.6, "longest_run": "Our DFT code, r²SCAN+rVV10 single point (8 atoms, 256 k-points, spin-polarised, light settings): 41 s on 4 vCPUs (Intel Xeon)"}, {"method": "r²SCAN-L", "program": "VASP 6.6.1", "values": {"volume": 21.08, "a": 5.524}, "minus_measured": {"volume": 0.44, "a": 0.038}, "volume_above_measured_percent": 2.1}, {"method": "SCAN", "program": "VASP 6.6.1", "values": {"volume": 20.6, "a": 5.482}, "minus_measured": {"volume": -0.04, "a": -0.004}, "volume_above_measured_percent": -0.2}], "hybrid functionals": [{"method": "B3LYP", "program": "our DFT code", "values": {"volume": 21.54, "a": 5.565}, "minus_measured": {"volume": 0.9, "a": 0.079}, "volume_above_measured_percent": 4.4, "vCPU_hours": 2.7, "longest_run": "Our DFT code, B3LYP relaxation (8 atoms, 5×5×5 k-mesh, 5 steps): 7.7 min on 16 vCPUs (Intel Xeon)"}, {"method": "HSE06", "program": "our DFT code", "values": {"volume": 20.83, "a": 5.503}, "minus_measured": {"volume": 0.19, "a": 0.017}, "volume_above_measured_percent": 0.9, "vCPU_hours": 1.0, "longest_run": "Our DFT code, r²SCAN single point (16 atoms, 128 k-points, spin-polarised, light settings): 95 s on 4 vCPUs (Intel Xeon Platinum 8488C)"}, {"method": "HSE06", "program": "VASP 6.6.1", "values": {"volume": 20.91, "a": 5.51}, "minus_measured": {"volume": 0.27, "a": 0.024}, "volume_above_measured_percent": 1.3}, {"method": "HSE06+D3", "program": "our DFT code", "values": {"volume": 19.73, "a": 5.404}, "minus_measured": {"volume": -0.91, "a": -0.082}, "volume_above_measured_percent": -4.4, "vCPU_hours": 1.1, "longest_run": "Our DFT code, HSE06+D3 relaxation (8 atoms, 5×5×5 k-mesh, 5 steps): 1.8 min on 16 vCPUs (AMD EPYC)"}, {"method": "HSEsol", "program": "our DFT code", "values": {"volume": 20.3, "a": 5.455}, "minus_measured": {"volume": -0.34, "a": -0.031}, "volume_above_measured_percent": -1.7, "vCPU_hours": 1.4, "longest_run": "Our DFT code, HSEsol relaxation (8 atoms, 5×5×5 k-mesh, 5 steps): 2.6 min on 16 vCPUs (Intel Xeon)"}, {"method": "PBE0", "program": "our DFT code", "values": {"volume": 20.83, "a": 5.503}, "minus_measured": {"volume": 0.19, "a": 0.017}, "volume_above_measured_percent": 0.9, "vCPU_hours": 1.0, "longest_run": "Our DFT code, r²SCAN single point (16 atoms, 128 k-points, spin-polarised, light settings): 95 s on 4 vCPUs (Intel Xeon Platinum 8488C)"}, {"method": "r²SCAN0", "program": "our DFT code", "values": {"volume": 20.77, "a": 5.498}, "minus_measured": {"volume": 0.13, "a": 0.012}, "volume_above_measured_percent": 0.7, "vCPU_hours": 1.1, "longest_run": "Our DFT code, r²SCAN0 relaxation (8 atoms, 5×5×5 k-mesh, 4 steps): 1.7 min on 16 vCPUs (AMD EPYC)"}, {"method": "r²SCANh", "program": "our DFT code", "values": {"volume": 20.86, "a": 5.506}, "minus_measured": {"volume": 0.22, "a": 0.02}, "volume_above_measured_percent": 1.1, "vCPU_hours": 1.5, "longest_run": "Our DFT code, r²SCANh relaxation (8 atoms, 5×5×5 k-mesh, 4 steps): 3.2 min on 16 vCPUs (AMD EPYC)"}]}, "without_a_value": [{"methods": ["OFR2 in VASP"], "why": "It gave no result. The electrons did not reach self-consistency."}]}